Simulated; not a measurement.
{"formula": "Cs2ZnSn3Se8", "space_group": "P2_12_12_1", "property": "cell", "units": {"volume": "Å³ per atom", "a": "Å", "b": "Å", "c": "Å"}, "notes": ["The measured volume is a single paper's, mostly at room temperature, and other papers' can differ from it by 1 or 2%.", "A calculated cell leaves out zero-point and thermal expansion, unless its method names them.", "The starting structure is a measured one from the Crystallography Open Database, with 56 atoms in the primitive cell.", "A method without structure_from relaxed the crystal itself. Its time sums all of its runs on this crystal, with any search of magnetic orders. A method with structure_from starts from that ground state, whose runs its time leaves out, and so does one with relaxed_again_from, which then relaxes the crystal by its own method. Runs on elements and free atoms, which many crystals share, are mostly left out too. Machines differ, so like runs' times can differ severalfold. K-points are counted before symmetry."], "caution": "Some of these results are doubtful; see the notes after them.", "measured": [{"quantity": "volume", "value": 32.45, "conditions": "at an unlisted temperature", "source": "Morris et al., Chemistry of Materials, 2013; COD 4001812"}, {"quantity": "a", "value": 7.815, "conditions": "at an unlisted temperature", "source": "Morris et al., Chemistry of Materials, 2013; COD 4001812"}, {"quantity": "b", "value": 12.653, "conditions": "at an unlisted temperature", "source": "Morris et al., Chemistry of Materials, 2013; COD 4001812"}, {"quantity": "c", "value": 18.375, "conditions": "at an unlisted temperature", "source": "Morris et al., Chemistry of Materials, 2013; COD 4001812"}], "calculated": {"the local density approximation": [{"method": "LDA", "program": "our DFT code", "values": {"volume": 29.88, "a": 7.658, "b": 12.11, "c": 18.044}, "minus_measured": {"volume": -2.57, "a": -0.157, "b": -0.543, "c": -0.331}, "volume_above_measured_percent": -7.9, "vCPU_hours": 3.8, "longest_run": "Our DFT code, LDA single point with band energies (56 atoms, 16 k-points, bands at 80 k-points): 4.2 min on 16 vCPUs (Intel Xeon)"}], "GGAs": [{"method": "AM05", "program": "VASP 6.6.1", "caution": "Some of these results are doubtful; see the notes after them.", "values": {"volume": 35.84, "a": 7.829, "b": 13.735, "c": 18.664}, "minus_measured": {"volume": 3.39, "a": 0.014, "b": 1.082, "c": 0.289}, "volume_above_measured_percent": 10.5}, {"method": "BLYP", "program": "our DFT code", "caution": "Some of these results are doubtful; see the notes after them.", "values": {"volume": 42.23}, "minus_measured": {"volume": 9.78}, "volume_above_measured_percent": 30.2, "vCPU_hours": 3.8, "longest_run": "Our DFT code, BLYP single point with band energies (56 atoms, 4 k-points, bands at 68 k-points): 5.0 min on 16 vCPUs (AMD EPYC)"}, {"method": "PBE", "program": "VASP 6.6.1", "caution": "Some of these results are doubtful; see the notes after them.", "values": {"volume": 36.83, "a": 7.934, "b": 13.743, "c": 18.918}, "minus_measured": {"volume": 4.38, "a": 0.119, "b": 1.09, "c": 0.543}, "volume_above_measured_percent": 13.5}, {"method": "PBE", "program": "our DFT code", "caution": "Some of these results are doubtful; see the notes after them.", "values": {"volume": 36.76, "a": 7.944, "b": 13.715, "c": 18.891}, "minus_measured": {"volume": 4.31, "a": 0.129, "b": 1.062, "c": 0.516}, "volume_above_measured_percent": 13.3, "vCPU_hours": 2.4, "longest_run": "Our DFT code, PBE relaxation (56 atoms, 24 k-points, 6 steps): 2.1 min on 16 vCPUs (AMD EPYC)"}, {"method": "PBEsol", "program": "our DFT code", "values": {"volume": 32.09, "a": 7.792, "b": 12.556, "c": 18.368}, "minus_measured": {"volume": -0.36, "a": -0.023, "b": -0.097, "c": -0.007}, "volume_above_measured_percent": -1.1, "vCPU_hours": 2.1, "longest_run": "Our DFT code, PBEsol single point (56 atoms, 6 k-points, spin-polarised): 2.3 min on 16 vCPUs (Intel Xeon)"}, {"method": "PBEsol", "program": "VASP 6.6.1", "values": {"volume": 32.03, "a": 7.772, "b": 12.517, "c": 18.439}, "minus_measured": {"volume": -0.42, "a": -0.043, "b": -0.136, "c": 0.064}, "volume_above_measured_percent": -1.3}, {"method": "revPBE", "program": "our DFT code", "caution": "Some of these results are doubtful; see the notes after them.", "values": {"volume": 41.69}, "minus_measured": {"volume": 9.24}, "volume_above_measured_percent": 28.5, "vCPU_hours": 4.1, "longest_run": "Our DFT code, revPBE single point with band energies (56 atoms, 4 k-points, bands at 69 k-points): 5.4 min on 16 vCPUs (Intel Xeon)"}, {"method": "RPBE", "program": "our DFT code", "caution": "Some of these results are doubtful; see the notes after them.", "values": {"volume": 42.29}, "minus_measured": {"volume": 9.84}, "volume_above_measured_percent": 30.3, "vCPU_hours": 3.9, "longest_run": "Our DFT code, RPBE single point with band energies (56 atoms, 4 k-points, bands at 69 k-points): 5.1 min on 16 vCPUs (AMD EPYC)"}], "GGAs with dispersion forces": [{"method": "BEEF-vdW", "program": "VASP 6.6.1", "values": {"volume": 37.04, "a": 8.034, "b": 13.6, "c": 18.983}, "minus_measured": {"volume": 4.59, "a": 0.219, "b": 0.947, "c": 0.608}, "volume_above_measured_percent": 14.1}, {"method": "optB86b-vdW", "program": "VASP 6.6.1", "values": {"volume": 32.26, "a": 7.83, "b": 12.516, "c": 18.435}, "minus_measured": {"volume": -0.19, "a": 0.015, "b": -0.137, "c": 0.06}, "volume_above_measured_percent": -0.6}, {"method": "optB88-vdW", "program": "VASP 6.6.1", "values": {"volume": 32.97, "a": 7.887, "b": 12.6, "c": 18.58}, "minus_measured": {"volume": 0.52, "a": 0.072, "b": -0.053, "c": 0.205}, "volume_above_measured_percent": 1.6}, {"method": "PBE+D3", "program": "our DFT code", "values": {"volume": 32.18, "a": 7.829, "b": 12.502, "c": 18.411}, "minus_measured": {"volume": -0.27, "a": 0.014, "b": -0.151, "c": 0.036}, "volume_above_measured_percent": -0.8, "vCPU_hours": 2.3, "longest_run": "Our DFT code, PBE+D3 single point (56 atoms, 6 k-points, spin-polarised): 2.5 min on 16 vCPUs (Intel Xeon)"}, {"method": "rev-vdW-DF2", "program": "VASP 6.6.1", "values": {"volume": 32.46, "a": 7.842, "b": 12.546, "c": 18.478}, "minus_measured": {"volume": 0.01, "a": 0.027, "b": -0.107, "c": 0.103}, "volume_above_measured_percent": 0.1}, {"method": "revPBE+D3", "program": "our DFT code", "values": {"volume": 31.75, "a": 7.814, "b": 12.4, "c": 18.351}, "minus_measured": {"volume": -0.7, "a": -0.001, "b": -0.253, "c": -0.024}, "volume_above_measured_percent": -2.1, "vCPU_hours": 1.8, "longest_run": "Our DFT code, revPBE+D3 relaxation (56 atoms, 6 k-points, 8 steps): 77 s on 16 vCPUs (AMD EPYC)"}, {"method": "rVV10", "program": "VASP 6.6.1", "values": {"volume": 33.16, "a": 7.909, "b": 12.564, "c": 18.686}, "minus_measured": {"volume": 0.71, "a": 0.094, "b": -0.089, "c": 0.311}, "volume_above_measured_percent": 2.2}, {"method": "vdW-DF-cx", "program": "VASP 6.6.1", "values": {"volume": 31.73, "a": 7.792, "b": 12.431, "c": 18.343}, "minus_measured": {"volume": -0.72, "a": -0.023, "b": -0.222, "c": -0.032}, "volume_above_measured_percent": -2.2}, {"method": "vdW-DF2", "program": "VASP 6.6.1", "values": {"volume": 36.84, "a": 8.088, "b": 13.204, "c": 19.317}, "minus_measured": {"volume": 4.39, "a": 0.273, "b": 0.551, "c": 0.942}, "volume_above_measured_percent": 13.5}, {"method": "vdW-DF3-opt2", "program": "VASP 6.6.1", "values": {"volume": 32.0, "a": 7.816, "b": 12.45, "c": 18.416}, "minus_measured": {"volume": -0.45, "a": 0.001, "b": -0.203, "c": 0.041}, "volume_above_measured_percent": -1.4}], "meta-GGAs": [{"method": "LAK", "program": "VASP 6.6.1", "values": {"volume": 35.16, "a": 7.986, "b": 13.039, "c": 18.911}, "minus_measured": {"volume": 2.71, "a": 0.171, "b": 0.386, "c": 0.536}, "volume_above_measured_percent": 8.4}, {"method": "MS2", "program": "VASP 6.6.1", "values": {"volume": 34.48, "a": 7.905, "b": 13.094, "c": 18.656}, "minus_measured": {"volume": 2.03, "a": 0.09, "b": 0.441, "c": 0.281}, "volume_above_measured_percent": 6.3}, {"method": "r²SCAN", "program": "our DFT code", "values": {"volume": 34.32, "a": 7.913, "b": 13.044, "c": 18.622}, "minus_measured": {"volume": 1.87, "a": 0.098, "b": 0.391, "c": 0.247}, "volume_above_measured_percent": 5.8, "vCPU_hours": 2.1, "longest_run": "Our DFT code, r²SCAN single point with band energies (56 atoms, 6 k-points, bands at 27 k-points): 82 s on 16 vCPUs (AMD EPYC)"}, {"method": "r²SCAN", "program": "VASP 6.6.1", "values": {"volume": 34.36, "a": 7.903, "b": 13.038, "c": 18.672}, "minus_measured": {"volume": 1.91, "a": 0.088, "b": 0.385, "c": 0.297}, "volume_above_measured_percent": 5.9}, {"method": "r²SCAN+D3", "program": "our DFT code", "values": {"volume": 32.68, "a": 7.847, "b": 12.642, "c": 18.451}, "minus_measured": {"volume": 0.23, "a": 0.032, "b": -0.011, "c": 0.076}, "volume_above_measured_percent": 0.7, "vCPU_hours": 2.4, "longest_run": "Our DFT code, r²SCAN+D3 single point with band energies (56 atoms, 6 k-points, bands at 27 k-points): 1.8 min on 16 vCPUs (AMD EPYC)"}, {"method": "r²SCAN+D4", "program": "our DFT code", "values": {"volume": 33.14, "a": 7.867, "b": 12.753, "c": 18.501}, "minus_measured": {"volume": 0.69, "a": 0.052, "b": 0.1, "c": 0.126}, "volume_above_measured_percent": 2.2, "vCPU_hours": 2.1, "longest_run": "Our DFT code, r²SCAN+D4 single point with band energies (56 atoms, 6 k-points, bands at 27 k-points): 88 s on 16 vCPUs (AMD EPYC)"}, {"method": "r²SCAN+rVV10", "program": "our DFT code", "values": {"volume": 32.38, "a": 7.833, "b": 12.569, "c": 18.417}, "minus_measured": {"volume": -0.07, "a": 0.018, "b": -0.084, "c": 0.042}, "volume_above_measured_percent": -0.2, "vCPU_hours": 2.8, "longest_run": "Our DFT code, r²SCAN+rVV10 single point (56 atoms, 6 k-points, spin-polarised): 3.2 min on 16 vCPUs (Intel Xeon)"}, {"method": "SCAN", "program": "VASP 6.6.1", "values": {"volume": 34.18, "a": 7.884, "b": 13.015, "c": 18.654}, "minus_measured": {"volume": 1.73, "a": 0.069, "b": 0.362, "c": 0.279}, "volume_above_measured_percent": 5.3}], "hybrid functionals": [{"method": "B3LYP", "program": "our DFT code", "caution": "Some of these results are doubtful; see the notes after them.", "values": {"volume": 40.41}, "minus_measured": {"volume": 7.96}, "volume_above_measured_percent": 24.5, "vCPU_hours": 5.9, "longest_run": "Our DFT code, r²SCAN single point with band energies (56 atoms, 6 k-points, bands at 69 k-points): 4.3 min on 16 vCPUs (AMD EPYC)"}, {"method": "HSE06", "program": "our DFT code", "caution": "Some of these results are doubtful; see the notes after them.", "values": {"volume": 36.29, "a": 7.872, "b": 13.819, "c": 18.682}, "minus_measured": {"volume": 3.84, "a": 0.057, "b": 1.166, "c": 0.307}, "volume_above_measured_percent": 11.8, "vCPU_hours": 11, "longest_run": "Our DFT code, r²SCAN single point (56 atoms, 24 k-points): 4.7 min on 16 vCPUs (Intel Xeon)"}, {"method": "HSE06+D3", "program": "our DFT code", "values": {"volume": 30.91, "a": 7.75, "b": 12.279, "c": 18.19}, "minus_measured": {"volume": -1.54, "a": -0.065, "b": -0.374, "c": -0.185}, "volume_above_measured_percent": -4.7, "vCPU_hours": 8.7, "longest_run": "Our DFT code, r²SCAN+rVV10 relaxation (56 atoms, 24 k-points, 8 steps): 4.5 min on 16 vCPUs (Intel Xeon)"}, {"method": "HSEsol", "program": "our DFT code", "values": {"volume": 32.84, "a": 7.811, "b": 12.812, "c": 18.379}, "minus_measured": {"volume": 0.39, "a": -0.004, "b": 0.159, "c": 0.004}, "volume_above_measured_percent": 1.2, "vCPU_hours": 362, "longest_run": "Our DFT code, HSEsol single point with band energies, unfinished (56 atoms, 4 k-points, bands at 2 k-points): 10 h on 32 vCPUs (AMD EPYC)"}, {"method": "PBE0", "program": "our DFT code", "caution": "Some of these results are doubtful; see the notes after them.", "values": {"volume": 36.13, "a": 7.877, "b": 13.766, "c": 18.659}, "minus_measured": {"volume": 3.68, "a": 0.062, "b": 1.113, "c": 0.284}, "volume_above_measured_percent": 11.3, "vCPU_hours": 11, "longest_run": "Our DFT code, PBE0 relaxation (56 atoms, 2 k-points, 10 steps): 7.9 min on 32 vCPUs (Intel Xeon)"}, {"method": "r²SCAN0", "program": "our DFT code", "values": {"volume": 34.13, "a": 7.885, "b": 13.088, "c": 18.52}, "minus_measured": {"volume": 1.68, "a": 0.07, "b": 0.435, "c": 0.145}, "volume_above_measured_percent": 5.2, "vCPU_hours": 8.8, "longest_run": "Our DFT code, r²SCAN0 single point with band energies (56 atoms, 4 k-points, bands at 2 k-points): 5.4 min on 32 vCPUs (AMD EPYC)"}, {"method": "r²SCANh", "program": "our DFT code", "values": {"volume": 34.27, "a": 7.901, "b": 13.079, "c": 18.573}, "minus_measured": {"volume": 1.82, "a": 0.086, "b": 0.426, "c": 0.198}, "volume_above_measured_percent": 5.6, "vCPU_hours": 7.8, "longest_run": "Our DFT code, r²SCANh single point with band energies (56 atoms, 4 k-points, bands at 2 k-points): 4.3 min on 32 vCPUs (AMD EPYC)"}]}, "without_a_value": [{"methods": ["HSE06 in VASP"], "why": "It gave no result. The cell is over our size limit for HSE06 in VASP, which counts its volume, electrons and k-points."}, {"methods": ["r²SCAN in ABINIT"], "why": "It gave no result. Our own script stopped ABINIT's run of band energies, because its log had been silent for 30 minutes. But ABINIT logs only the first k-point of such a run, so it was probably still working. That is listed as an error, though the stop was ours."}, {"methods": ["revTPSS in VASP"], "why": "Our set-up doesn't run it."}, {"methods": ["r²SCAN-L in VASP"], "why": "Our set-up doesn't run it."}, {"methods": ["OFR2 in VASP"], "why": "Our set-up doesn't run it."}], "notes_on_the_results": {"notes_on_several_methods": [{"methods": ["AM05", "BLYP", "PBE", "revPBE", "RPBE", "B3LYP", "HSE06", "PBE0"], "note": "Its relaxation moved far from the starting structure, so its bonding may differ from the real crystal's."}]}}